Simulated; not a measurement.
{"formula": "Co2MnSi", "space_group": "Fm-3m", "property": "formation and cohesive energy", "units": {"formation energy": "eV per atom", "cohesive energy": "eV per atom"}, "notes": ["A measured enthalpy of formation is usually for about 298 K, and from the elements in their standard states. It includes zero-point motion and the heat that the compound and its elements take up from 0 K, which a calculated formation energy leaves out.", "The starting structure is a calculated one from the Materials Project, with 4 atoms in the primitive cell.", "Each ground state has the lowest of a few collinear magnetic orders, which needn't be the real crystal's.", "A method without structure_from relaxed the crystal itself. Its time sums all of its runs on this crystal, with any search of magnetic orders. A method with structure_from starts from that ground state, whose runs its time leaves out, and so does one with relaxed_again_from, which then relaxes the crystal by its own method. Runs on elements and free atoms, which many crystals share, are mostly left out too. Machines differ, so like runs' times can differ severalfold. K-points are counted before symmetry."], "measured": [{"quantity": "enthalpy of formation", "value": -0.439, "conditions": "at 298 K, by direct synthesis calorimetry, taken here to be of the form with space group Fm-3m", "source": "Yin et al., 2013"}, {"quantity": "cohesive energy", "value": 4.56, "conditions": "as an enthalpy, which we made from the first enthalpy of formation above and the elements' measured enthalpies of atomisation at 298 K", "source": "for the elements, McBride et al., NASA Glenn Coefficients for Calculating Thermodynamic Properties of Individual Species, 2002; Cox et al., CODATA Key Values for Thermodynamics, 1989", "remark": "Vibrations, and the free atoms' spin–orbit coupling, usually put such a value below the cohesive energy that is calculated without them, most of all with light or with heavy elements."}], "calculated": {"learned potentials": [{"method": "MACE-MPA-0 (a learned potential that was trained on PBE), at its own relaxed structure and not DFT's", "program": "UPET 0.3.1; MACE 0.3.16; ASE 3.30", "values": {"formation energy": -0.43}, "minus_measured": {"formation energy": 0.009}, "vCPU_hours": 0.43, "longest_run": "The learned potentials MACE-MPA-0, PET-MAD, PET-OMat and PET-OMATPES, relaxation in each (16 atoms): 33 s on 4 vCPUs (AMD EPYC)", "time_is_shared_with": ["PET-OMATPES", "PET-OMat"]}, {"method": "PET-OMat (a learned potential that was trained on PBE), at its own relaxed structure and not DFT's", "program": "UPET 0.3.1; MACE 0.3.16; ASE 3.30", "values": {"formation energy": -0.431}, "minus_measured": {"formation energy": 0.008}, "vCPU_hours": 0.43, "longest_run": "The learned potentials MACE-MPA-0, PET-MAD, PET-OMat and PET-OMATPES, relaxation in each (16 atoms): 33 s on 4 vCPUs (AMD EPYC)", "time_is_shared_with": ["PET-OMATPES", "MACE-MPA-0"]}, {"method": "PET-OMATPES (a learned potential that was trained on r²SCAN), at its own relaxed structure and not DFT's", "program": "UPET 0.3.1; MACE 0.3.16; ASE 3.30", "values": {"formation energy": -0.542}, "minus_measured": {"formation energy": -0.103}, "vCPU_hours": 0.43, "longest_run": "The learned potentials MACE-MPA-0, PET-MAD, PET-OMat and PET-OMATPES, relaxation in each (16 atoms): 33 s on 4 vCPUs (AMD EPYC)", "time_is_shared_with": ["PET-OMat", "MACE-MPA-0"], "notes_on_the_results": {"notes": ["In our tests against r²SCAN, PET-OMATPES's formation energies were typically 0.05 eV too low for each Mn (with a scatter of 0.07) and 0.1 eV too low for each Co (with a scatter of 0.1)."]}}], "the local density approximation": [{"method": "LDA", "program": "our DFT code", "notes": ["Its PAW files were made for PBE, and in tests two programs' LDA formation energies typically differed by 0.01 eV per atom, and by 0.02 in oxides."], "values": {"formation energy": -0.411}, "minus_measured": {"formation energy": 0.028}, "magnetic_order": "ferromagnetic", "vCPU_hours": 0.36, "longest_run": "Our DFT code, LDA single point (8 atoms, 512 k-points, spin-polarised, light settings): 52 s on 4 vCPUs (Intel Xeon)"}], "GGAs": [{"method": "AM05", "program": "VASP 6.6.1", "values": {"formation energy": -0.488}, "minus_measured": {"formation energy": -0.049}, "magnetic_order": "ferromagnetic", "notes_on_the_results": {"notes": ["Its formation energy is from ferromagnetic hcp Co (space group P6_3/mmc), fcc Mn (space group Fm-3m, not its usual form) and Si (space group Fd-3m)."]}}, {"method": "BLYP", "program": "our DFT code", "values": {"formation energy": -0.271}, "minus_measured": {"formation energy": 0.168}, "magnetic_order": "ferromagnetic", "vCPU_hours": 0.78, "longest_run": "Our DFT code, BLYP relaxation (8 atoms, 392 k-points, spin-polarised, 9 steps): 80 s on 4 vCPUs (Intel Xeon)"}, {"method": "PBE", "program": "VASP 6.6.1", "values": {"formation energy": -0.432}, "minus_measured": {"formation energy": 0.007}, "magnetic_order": "ferromagnetic"}, {"method": "PBE", "program": "our DFT code", "values": {"formation energy": -0.431}, "minus_measured": {"formation energy": 0.008}, "magnetic_order": "ferromagnetic", "vCPU_hours": 0.72, "longest_run": "Our DFT code, PBE relaxation (8 atoms, 400 k-points, spin-polarised, 13 steps): 1.8 min on 4 vCPUs (Intel Xeon)"}, {"method": "PBEsol", "program": "our DFT code", "values": {"formation energy": -0.453}, "minus_measured": {"formation energy": -0.014}, "magnetic_order": "ferromagnetic", "vCPU_hours": 0.45, "longest_run": "Our DFT code, PBEsol relaxation (8 atoms, 490 k-points, spin-polarised, 10 steps): 87 s on 4 vCPUs (Intel Xeon)"}, {"method": "PBEsol", "program": "VASP 6.6.1", "values": {"formation energy": -0.454}, "minus_measured": {"formation energy": -0.015}, "magnetic_order": "ferromagnetic"}, {"method": "revPBE", "program": "our DFT code", "values": {"formation energy": -0.431}, "minus_measured": {"formation energy": 0.008}, "magnetic_order": "ferromagnetic", "vCPU_hours": 0.74, "longest_run": "Our DFT code, revPBE relaxation (4 atoms, 17×17×17 k-mesh, spin-polarised, 5 steps): 57 s on 4 vCPUs (Intel Xeon)"}, {"method": "RPBE", "program": "our DFT code", "values": {"formation energy": -0.43}, "minus_measured": {"formation energy": 0.009}, "magnetic_order": "ferromagnetic", "vCPU_hours": 0.76, "longest_run": "Our DFT code, RPBE relaxation (8 atoms, 392 k-points, spin-polarised, 12 steps): 1.7 min on 4 vCPUs (Intel Xeon)"}], "GGAs with dispersion forces": [{"method": "BEEF-vdW", "program": "VASP 6.6.1", "values": {"formation energy": -0.446}, "minus_measured": {"formation energy": -0.007}, "magnetic_order": "ferromagnetic"}, {"method": "optB86b-vdW", "program": "VASP 6.6.1", "values": {"formation energy": -0.427}, "minus_measured": {"formation energy": 0.012}, "magnetic_order": "ferromagnetic"}, {"method": "optB88-vdW", "program": "VASP 6.6.1", "values": {"formation energy": -0.376}, "minus_measured": {"formation energy": 0.063}, "magnetic_order": "ferromagnetic"}, {"method": "PBE+D3", "program": "our DFT code", "values": {"formation energy": -0.501}, "minus_measured": {"formation energy": -0.062}, "magnetic_order": "ferromagnetic", "vCPU_hours": 0.44, "longest_run": "Our DFT code, PBE+D3 relaxation (8 atoms, 490 k-points, spin-polarised, 9 steps): 66 s on 4 vCPUs (Intel Xeon)"}, {"method": "rev-vdW-DF2", "program": "VASP 6.6.1", "values": {"formation energy": -0.422}, "minus_measured": {"formation energy": 0.017}, "magnetic_order": "ferromagnetic"}, {"method": "revPBE+D3", "program": "our DFT code", "values": {"formation energy": -0.551}, "minus_measured": {"formation energy": -0.112}, "magnetic_order": "ferromagnetic", "vCPU_hours": 0.58, "longest_run": "Our DFT code, revPBE+D3 relaxation (8 atoms, 490 k-points, spin-polarised, 8 steps): 59 s on 4 vCPUs (Intel Xeon)"}, {"method": "rVV10", "program": "VASP 6.6.1", "values": {"formation energy": -0.38}, "minus_measured": {"formation energy": 0.059}, "magnetic_order": "ferromagnetic"}, {"method": "vdW-DF-cx", "program": "VASP 6.6.1", "values": {"formation energy": -0.452}, "minus_measured": {"formation energy": -0.013}, "magnetic_order": "ferromagnetic", "notes_on_the_results": {"notes": ["Its formation energy is from ferromagnetic hcp Co (space group P6_3/mmc), antiferromagnetic fcc Mn (space group Fm-3m, not its usual form) and Si (space group Fd-3m)."]}}, {"method": "vdW-DF2", "program": "VASP 6.6.1", "values": {"formation energy": -0.249}, "minus_measured": {"formation energy": 0.19}, "magnetic_order": "ferromagnetic"}, {"method": "vdW-DF3-opt2", "program": "VASP 6.6.1", "values": {"formation energy": -0.424}, "minus_measured": {"formation energy": 0.015}, "magnetic_order": "ferromagnetic", "notes_on_the_results": {"notes": ["Its formation energy is from ferromagnetic hcp Co (space group P6_3/mmc), antiferromagnetic fcc Mn (space group Fm-3m, not its usual form) and Si (space group Fd-3m)."]}}, {"method": "BEEF-vdW, with its ensemble's spread", "program": "VASP 6.6.1", "relaxed_again_from": "r²SCAN", "magnetic_order_of_its_ground_state": "ferromagnetic", "uncertainty_of_the_calculation": {"formation energy": 0.12}, "values": {"formation energy": -0.446}, "minus_measured": {"formation energy": -0.007}}], "meta-GGAs": [{"method": "LAK", "program": "VASP 6.6.1", "values": {"formation energy": -0.316}, "minus_measured": {"formation energy": 0.123}, "magnetic_order": "ferromagnetic", "notes_on_the_results": {"notes": ["Its formation energy is from ferromagnetic fcc Co (space group Fm-3m; LAK puts this form 66 meV per atom lower than hcp Co), antiferromagnetic δ-Mn (space group Im-3m, not its usual form) and Si (space group Fd-3m)."]}}, {"method": "MS2", "program": "VASP 6.6.1", "notes": ["In our tests on magnetic metals, MS2's runs in VASP on one structure settled in states up to 0.17 eV per atom apart."], "values": {"formation energy": -0.474}, "minus_measured": {"formation energy": -0.035}, "magnetic_order": "ferromagnetic", "notes_on_the_results": {"notes": ["Its formation energy is from ferromagnetic fcc Co (space group Fm-3m, not its usual form), antiferromagnetic distorted δ-Mn (space group I4/mmm, not its usual form) and Si (space group Fd-3m)."]}}, {"method": "OFR2", "program": "VASP 6.6.1", "notes": ["In our tests this functional took one or more elements, which it isn't run on, to energies that seem too low by over 0.1 eV per atom. A compound could do the same."], "values": {"formation energy": -0.488}, "minus_measured": {"formation energy": -0.049}, "magnetic_order": "ferromagnetic"}, {"method": "revTPSS", "program": "VASP 6.6.1", "notes": ["In our tests this functional took one or more elements, which it isn't run on, to energies that seem too low by over 0.1 eV per atom. A compound could do the same."], "values": {"formation energy": -0.553}, "minus_measured": {"formation energy": -0.114}, "magnetic_order": "ferromagnetic"}, {"method": "r²SCAN", "program": "our DFT code", "values": {"formation energy": -0.49, "cohesive energy": 4.83}, "minus_measured": {"formation energy": -0.051, "cohesive energy": 0.27}, "magnetic_order": "ferromagnetic", "vCPU_hours": 0.42, "H100_GPU_hours": 0.00085, "longest_run": "Our DFT code, r²SCAN single point (8 atoms, 512 k-points, spin-polarised, light settings): 76 s on 4 vCPUs (AMD EPYC 9R45)", "notes_on_the_results": {"notes": ["Its formation energy is from ferromagnetic fcc Co (space group Fm-3m, lower in r²SCAN than its usual form), antiferromagnetic δ-Mn (space group Im-3m, lower in r²SCAN than its usual form) and Si (space group Fd-3m)."]}}, {"method": "r²SCAN", "program": "VASP 6.6.1", "values": {"formation energy": -0.488, "cohesive energy": 4.81}, "minus_measured": {"formation energy": -0.049, "cohesive energy": 0.25}, "magnetic_order": "ferromagnetic", "notes_on_the_results": {"notes": ["Its formation energy is from ferromagnetic fcc Co (space group Fm-3m, lower in r²SCAN than its usual form), antiferromagnetic δ-Mn (space group Im-3m, lower in r²SCAN than its usual form) and Si (space group Fd-3m)."]}}, {"method": "r²SCAN", "program": "ABINIT 10.8.3", "values": {"formation energy": -0.485}, "minus_measured": {"formation energy": -0.046}, "magnetic_order": "ferromagnetic", "notes_on_the_results": {"notes": ["Its formation energy is from ferromagnetic fcc Co (space group Fm-3m, lower in r²SCAN than its usual form), antiferromagnetic δ-Mn (space group Im-3m, lower in r²SCAN than its usual form) and Si (space group Fd-3m)."]}}, {"method": "r²SCAN+D3", "program": "our DFT code", "values": {"formation energy": -0.532}, "minus_measured": {"formation energy": -0.093}, "magnetic_order": "ferromagnetic", "vCPU_hours": 1.1, "longest_run": "Our DFT code, r²SCAN+D3 single point (8 atoms, 512 k-points, spin-polarised, light settings): 6.3 min on 4 vCPUs (Intel Xeon)", "notes_on_the_results": {"notes": ["Its formation energy is from ferromagnetic fcc Co (space group Fm-3m; r²SCAN+D3 puts this form 24 meV per atom lower than hcp Co), antiferromagnetic δ-Mn (space group Im-3m, not its usual form) and Si (space group Fd-3m)."]}}, {"method": "r²SCAN+D4", "program": "our DFT code", "values": {"formation energy": -0.52}, "minus_measured": {"formation energy": -0.081}, "magnetic_order": "ferromagnetic", "vCPU_hours": 0.57, "longest_run": "Our DFT code, r²SCAN+D4 single point (4 atoms, 9×9×9 k-mesh, spin-polarised, light settings): 71 s on 4 vCPUs (Intel Xeon)", "notes_on_the_results": {"notes": ["Its formation energy is from ferromagnetic fcc Co (space group Fm-3m; r²SCAN+D4 puts this form 26 meV per atom lower than hcp Co), antiferromagnetic δ-Mn (space group Im-3m, not its usual form) and Si (space group Fd-3m)."]}}, {"method": "r²SCAN+rVV10", "program": "our DFT code", "values": {"formation energy": -0.511, "cohesive energy": 5.08}, "minus_measured": {"formation energy": -0.072, "cohesive energy": 0.52}, "magnetic_order": "ferromagnetic", "vCPU_hours": 0.61, "longest_run": "Our DFT code, r²SCAN+rVV10 single point (4 atoms, 9×9×9 k-mesh, spin-polarised, light settings): 85 s on 4 vCPUs (Intel Xeon)", "notes_on_the_results": {"notes": ["Its formation energy is from ferromagnetic fcc Co (space group Fm-3m, lower in r²SCAN+rVV10 than its usual form), antiferromagnetic δ-Mn (space group Im-3m, lower in r²SCAN+rVV10 than its usual form) and Si (space group Fd-3m)."]}}], "hybrid functionals": [{"method": "B3LYP", "program": "our DFT code", "values": {"formation energy": -0.266}, "minus_measured": {"formation energy": 0.173}, "magnetic_order": "ferromagnetic", "vCPU_hours": 9.2, "H100_GPU_hours": 0.00085, "longest_run": "Our DFT code, B3LYP relaxation (8 atoms, 256 k-points, spin-polarised, 7 steps): 13 min on 16 vCPUs (AMD EPYC)", "notes_on_the_results": {"notes": ["Its formation energy is from ferromagnetic fcc Co (space group Fm-3m; B3LYP puts this form 191 meV per atom lower than hcp Co), antiferromagnetic δ-Mn (space group Im-3m, not its usual form) and Si (space group Fd-3m)."]}}, {"method": "HSE06", "program": "our DFT code", "values": {"formation energy": -0.337}, "minus_measured": {"formation energy": 0.102}, "magnetic_order": "ferromagnetic", "vCPU_hours": 5.7, "H100_GPU_hours": 0.00085, "longest_run": "Our DFT code, HSE06 relaxation (8 atoms, 256 k-points, spin-polarised, 7 steps): 10 min on 16 vCPUs (Intel Xeon)", "notes_on_the_results": {"notes": ["Its formation energy is from ferromagnetic fcc Co (space group Fm-3m; HSE06 puts this form 146 meV per atom lower than hcp Co), antiferromagnetic δ-Mn (space group Im-3m, not its usual form) and Si (space group Fd-3m)."]}}, {"method": "HSEsol", "program": "our DFT code", "values": {"formation energy": -0.433}, "minus_measured": {"formation energy": 0.006}, "magnetic_order": "ferromagnetic", "vCPU_hours": 5.8, "H100_GPU_hours": 0.00085, "longest_run": "Our DFT code, HSEsol relaxation (8 atoms, 256 k-points, spin-polarised, 6 steps): 13 min on 16 vCPUs (Intel Xeon)", "notes_on_the_results": {"notes": ["Its formation energy is from ferromagnetic fcc Co (space group Fm-3m; HSEsol puts this form 172 meV per atom lower than hcp Co), antiferromagnetic δ-Mn (space group Im-3m, not its usual form) and Si (space group Fd-3m)."]}}, {"method": "PBE0", "program": "our DFT code", "values": {"formation energy": -0.353}, "minus_measured": {"formation energy": 0.086}, "magnetic_order": "ferromagnetic", "vCPU_hours": 11, "H100_GPU_hours": 0.00085, "longest_run": "Our DFT code, PBE0 relaxation (8 atoms, 256 k-points, spin-polarised, 8 steps): 23 min on 16 vCPUs (AMD EPYC)", "notes_on_the_results": {"notes": ["Its formation energy is from ferromagnetic fcc Co (space group Fm-3m; PBE0 puts this form 130 meV per atom lower than hcp Co), antiferromagnetic δ-Mn (space group Im-3m, not its usual form) and Si (space group Fd-3m)."]}}, {"method": "r²SCAN0", "program": "our DFT code", "values": {"formation energy": -0.308}, "minus_measured": {"formation energy": 0.131}, "magnetic_order": "antiferromagnetic", "vCPU_hours": 7.8, "H100_GPU_hours": 0.00085, "longest_run": "Our DFT code, r²SCAN0 relaxation (8 atoms, 256 k-points, spin-polarised, 9 steps): 12 min on 16 vCPUs (AMD EPYC)", "notes_on_the_results": {"notes": ["Its formation energy is from hcp Co (space group P6_3/mmc, antiferromagnetic in the lowest state that our search found in r²SCAN0, unlike the real metal), antiferromagnetic δ-Mn (space group Im-3m, not its usual form) and Si (space group Fd-3m)."]}}, {"method": "r²SCANh", "program": "our DFT code", "values": {"formation energy": -0.419}, "minus_measured": {"formation energy": 0.02}, "magnetic_order": "ferromagnetic", "vCPU_hours": 3.7, "H100_GPU_hours": 0.00085, "longest_run": "Our DFT code, r²SCANh relaxation (8 atoms, 256 k-points, spin-polarised, 5 steps): 6.3 min on 16 vCPUs (AMD EPYC)", "notes_on_the_results": {"notes": ["Its formation energy is from ferromagnetic fcc Co (space group Fm-3m; r²SCANh puts this form 136 meV per atom lower than hcp Co), antiferromagnetic δ-Mn (space group Im-3m, not its usual form) and Si (space group Fd-3m)."]}}], "the RPA": [{"method": "RPA", "program": "VASP 6.6.1", "structure_from": "r²SCAN", "magnetic_order_of_its_ground_state": "ferromagnetic", "qualified_as": {"formation energy": "from ferromagnetic hcp Co and α-Mn"}, "uncertainty_of_the_calculation": {"formation energy": 0.06, "cohesive energy": 0.31}, "notes": ["In our two tests on magnetic alloys the RPA was no surer than r²SCAN: both came within 0.02 eV per atom of CoPt's measured formation enthalpy, and bound FePt about 0.1 too strongly.", "The RPA's orbitals, r²SCAN's and not PBEsol's, were chosen here partly because they matched measured energies and volumes slightly better, in tests that may have included this crystal."], "values": {"formation energy": -0.36, "cohesive energy": 4.2}, "minus_measured": {"formation energy": 0.08, "cohesive energy": -0.36}}]}, "without_a_value": [{"methods": ["PBE+U in our DFT code"], "why": "Our set-up doesn't run it: PBE+U's Hubbard U and elements' energies were fitted to oxides, and don't hold in an alloy."}, {"methods": ["SCAN in VASP"], "why": "Our set-up doesn't run it."}, {"methods": ["r²SCAN-L in VASP"], "why": "Our set-up doesn't run it."}, {"methods": ["AFQMC on cohesion, on r²SCAN in our DFT code"], "why": "Our set-up doesn't run it: As it's set up here, AFQMC walks closed shells at one k-point, so it takes only an insulator without moments, and this crystal isn't one."}, {"methods": ["diffusion Monte Carlo on cohesion, on r²SCAN in our DFT code"], "why": "Our set-up doesn't run it: As it's set up here, diffusion Monte Carlo takes only an insulator without moments, and this crystal isn't one."}], "notes_on_the_results": {"notes_on_several_methods": [{"methods": ["BLYP", "PBE", "PBEsol", "revPBE", "RPBE", "BEEF-vdW"], "note": "Its formation energy is from ferromagnetic hcp Co (space group P6_3/mmc), α-Mn (space group I-43m, taken as ferrimagnetic, unlike the real metal) and Si (space group Fd-3m)."}, {"methods": ["optB86b-vdW", "optB88-vdW", "PBE+D3", "rev-vdW-DF2", "revPBE+D3", "rVV10", "vdW-DF2", "OFR2", "revTPSS"], "note": "Its formation energy is from ferromagnetic hcp Co (space group P6_3/mmc), antiferromagnetic γ-Mn (space group I4/mmm, not its usual form) and Si (space group Fd-3m)."}]}}